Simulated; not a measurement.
{"formula": "BaCoF4", "space_group": "Cmc2_1", "property": "magnetic order and moments", "units": {}, "notes": ["A real order can be non-collinear, or repeat over a longer distance than any of the few arrangements that are calculated.", "A calculated order is given here only by its sort, so an antiferromagnetic one may have another pattern than the measured one.", "The measured volume is a single paper's, mostly at room temperature, and other papers' can differ from it by 1 or 2%.", "The starting structure is a measured one from the Crystallography Open Database, with 12 atoms in the primitive cell.", "The ground states with a U are in r²SCAN+U (U = 2.3 eV on Co) and PBE+U (U = 3.32 eV on Co).", "Each ground state has the lowest of a few collinear magnetic orders, which needn't be the real crystal's.", "A method without structure_from relaxed the crystal itself. Its time sums all of its runs on this crystal, with any search of magnetic orders. A method with structure_from starts from that ground state, whose runs its time leaves out, and so does one with relaxed_again_from, which then relaxes the crystal by its own method. Runs on elements and free atoms, which many crystals share, are mostly left out too. Machines differ, so like runs' times can differ severalfold. K-points are counted before symmetry."], "measured": [{"quantity": "magnetic order", "value": "antiferromagnetic", "conditions": "collinear, on a single crystal, at low temperature", "source": "quoted by Borisov et al., ACS Applied Materials & Interfaces, 2016"}], "calculated": {"the local density approximation": [{"method": "LDA, among collinear orders", "program": "dft", "notes": ["The ground state's runs didn't search the filling of the open d or f shell, so a state of lower energy, perhaps with a gap, may have been missed."], "values": {"magnetic order": "antiferromagnetic"}, "volume_above_measured_percent": -10.0, "vCPU_hours": 2.9, "longest_run": "LDA single point with band energies (24 atoms, 288 k-points, bands at 435 k-points, spin-polarised): 2.1 min on 16 vCPUs (AMD EPYC)"}], "GGAs": [{"method": "BLYP, among collinear orders", "program": "dft", "values": {"magnetic order": "antiferromagnetic"}, "volume_above_measured_percent": 6.6, "vCPU_hours": 1.7, "longest_run": "BLYP single point with band energies (24 atoms, 96 k-points, bands at 112 k-points, spin-polarised): 78 s on 16 vCPUs (AMD EPYC)"}, {"method": "PBE, among collinear orders", "program": "dft", "values": {"magnetic order": "antiferromagnetic"}, "volume_above_measured_percent": 2.8, "vCPU_hours": 1.2, "longest_run": "PBE single point with band energies (24 atoms, 120 k-points, bands at 114 k-points, spin-polarised): 91 s on 16 vCPUs (AMD EPYC)"}, {"method": "PBEsol, among collinear orders", "program": "dft", "values": {"magnetic order": "antiferromagnetic"}, "volume_above_measured_percent": -3.4, "vCPU_hours": 1.9, "longest_run": "PBEsol single point with band energies (24 atoms, 144 k-points, bands at 246 k-points, spin-polarised): 2.4 min on 16 vCPUs (Intel Xeon)"}, {"method": "revPBE, among collinear orders", "program": "dft", "values": {"magnetic order": "antiferromagnetic"}, "volume_above_measured_percent": 7.9, "vCPU_hours": 1.2, "longest_run": "revPBE single point with band energies (24 atoms, 100 k-points, bands at 113 k-points, spin-polarised): 63 s on 16 vCPUs (AMD EPYC)"}, {"method": "RPBE, among collinear orders", "program": "dft", "values": {"magnetic order": "antiferromagnetic"}, "volume_above_measured_percent": 9.4, "vCPU_hours": 1.2, "longest_run": "RPBE single point with band energies (24 atoms, 100 k-points, bands at 111 k-points, spin-polarised): 62 s on 16 vCPUs (AMD EPYC)"}], "GGAs with dispersion forces": [{"method": "PBE+D3, among collinear orders", "program": "dft", "values": {"magnetic order": "antiferromagnetic"}, "volume_above_measured_percent": 0.3, "vCPU_hours": 1.2, "longest_run": "PBE+D3 single point with band energies (24 atoms, 120 k-points, bands at 137 k-points, spin-polarised): 53 s on 16 vCPUs (AMD EPYC)"}, {"method": "revPBE+D3, among collinear orders", "program": "dft", "values": {"magnetic order": "antiferromagnetic"}, "volume_above_measured_percent": 3.0, "vCPU_hours": 1.7, "longest_run": "revPBE+D3 single point with band energies (24 atoms, 120 k-points, bands at 114 k-points, spin-polarised): 3.0 min on 16 vCPUs (AMD EPYC)"}], "meta-GGAs": [{"method": "r²SCAN+D3, among collinear orders", "program": "dft", "values": {"magnetic order": "antiferromagnetic"}, "volume_above_measured_percent": -3.0, "vCPU_hours": 0.94, "longest_run": "r²SCAN+D3 single point with band energies (24 atoms, 120 k-points, bands at 30 k-points, spin-polarised): 47 s on 16 vCPUs (AMD EPYC)"}, {"method": "r²SCAN+D4, among collinear orders", "program": "dft", "values": {"magnetic order": "antiferromagnetic"}, "volume_above_measured_percent": -2.6, "vCPU_hours": 1.6, "longest_run": "r²SCAN+D4 single point with band energies (24 atoms, 120 k-points, bands at 85 k-points, spin-polarised): 2.6 min on 16 vCPUs (AMD EPYC)"}, {"method": "r²SCAN+rVV10, among collinear orders", "program": "dft", "values": {"magnetic order": "antiferromagnetic"}, "volume_above_measured_percent": -4.1, "vCPU_hours": 1.5, "longest_run": "r²SCAN+rVV10 single point with band energies (24 atoms, 120 k-points, bands at 85 k-points, spin-polarised): 2.4 min on 16 vCPUs (AMD EPYC)"}, {"method": "r²SCAN, among collinear orders", "program": "dft", "values": {"magnetic order": "antiferromagnetic"}, "volume_above_measured_percent": -1.8, "vCPU_hours": 1.0, "longest_run": "r²SCAN single point with band energies (24 atoms, 120 k-points, bands at 30 k-points, spin-polarised): 58 s on 16 vCPUs (Intel Xeon)"}], "functionals with a Hubbard U": [{"method": "PBE+U, among collinear orders", "program": "dft", "values": {"magnetic order": "antiferromagnetic"}, "volume_above_measured_percent": 4.1, "vCPU_hours": 2.9, "longest_run": "PBE+U relaxation (24 atoms, 120 k-points, spin-polarised, 5 steps): 4.7 min on 16 vCPUs (Intel Xeon)"}, {"method": "r²SCAN+U, among collinear orders", "program": "dft", "values": {"magnetic order": "antiferromagnetic"}, "volume_above_measured_percent": -1.1, "vCPU_hours": 4.3, "longest_run": "r²SCAN+U search for the lowest filling of the orbitals (12 atoms, 36 k-points, spin-polarised, light settings): 10 min on 4 vCPUs (Intel Xeon)"}], "hybrid functionals": [{"method": "B3LYP, among a few collinear orders from r²SCAN's search", "program": "dft", "values": {"magnetic order": "antiferromagnetic"}, "volume_above_measured_percent": 3.8, "vCPU_hours": 12, "longest_run": "B3LYP relaxation (12 atoms, 48 k-points, spin-polarised, 8 steps): 20 min on 16 vCPUs (AMD EPYC)"}, {"method": "HSE06+D3, among a few collinear orders from r²SCAN's search", "program": "dft", "values": {"magnetic order": "antiferromagnetic"}, "volume_above_measured_percent": -2.1, "vCPU_hours": 14, "longest_run": "HSE06+D3 relaxation (12 atoms, 48 k-points, spin-polarised, 8 steps): 17 min on 16 vCPUs (AMD EPYC)"}, {"method": "HSE06, among a few collinear orders from r²SCAN's search", "program": "dft", "values": {"magnetic order": "antiferromagnetic"}, "volume_above_measured_percent": 1.0, "vCPU_hours": 16, "longest_run": "HSE06 relaxation (12 atoms, 48 k-points, spin-polarised, 8 steps): 29 min on 16 vCPUs (AMD EPYC)"}, {"method": "HSEsol, among a few collinear orders from r²SCAN's search", "program": "dft", "values": {"magnetic order": "antiferromagnetic"}, "volume_above_measured_percent": -3.5, "vCPU_hours": 30, "longest_run": "HSEsol relaxation (24 atoms, 24 k-points, spin-polarised, 7 steps): 48 min on 16 vCPUs (AMD EPYC)"}, {"method": "PBE0, among a few collinear orders from r²SCAN's search", "program": "dft", "values": {"magnetic order": "antiferromagnetic"}, "volume_above_measured_percent": 0.8, "vCPU_hours": 15, "longest_run": "PBE0 relaxation (12 atoms, 48 k-points, spin-polarised, 8 steps): 26 min on 16 vCPUs (Intel Xeon)"}, {"method": "r²SCAN0, among a few collinear orders from r²SCAN's search", "program": "dft", "values": {"magnetic order": "antiferromagnetic"}, "volume_above_measured_percent": -2.2, "vCPU_hours": 12, "longest_run": "r²SCAN0 relaxation (12 atoms, 48 k-points, spin-polarised, 6 steps): 17 min on 16 vCPUs (AMD EPYC)"}, {"method": "r²SCANh, among a few collinear orders from r²SCAN's search", "program": "dft", "values": {"magnetic order": "antiferromagnetic"}, "volume_above_measured_percent": -2.0, "vCPU_hours": 12, "longest_run": "r²SCANh relaxation (12 atoms, 48 k-points, spin-polarised, 5 steps): 11 min on 16 vCPUs (AMD EPYC)"}]}}